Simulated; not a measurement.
{"formula": "Ta5Si3", "space_group": "I4/mcm", "property": "cell", "units": {"volume": "Å³ per atom", "a": "Å", "c": "Å"}, "notes": ["The measured volume is a single paper's, mostly at room temperature, and other papers' can differ from it by 1 or 2%.", "A calculated cell leaves out zero-point and thermal expansion, unless its method names them.", "The starting structure is a measured one from the Crystallography Open Database, with 16 atoms in the primitive cell.", "A method without structure_from relaxed the crystal itself. Its time sums all of its runs on this crystal, with any search of magnetic orders. A method with structure_from starts from that ground state, whose runs its time leaves out, and so does one with relaxed_again_from, which then relaxes the crystal by its own method. Runs on elements and free atoms, which many crystals share, are mostly left out too. Machines differ, so like runs' times can differ severalfold. K-points are counted before symmetry."], "measured": [{"quantity": "volume", "value": 15.76, "conditions": "at an unlisted temperature", "source": "Planseeberichte für Pulvermetallurgie 9, 54, 1961; COD 1528331"}, {"quantity": "a", "value": 6.517, "conditions": "at an unlisted temperature", "source": "Planseeberichte für Pulvermetallurgie 9, 54, 1961; COD 1528331"}, {"quantity": "c", "value": 11.873, "conditions": "at an unlisted temperature", "source": "Planseeberichte für Pulvermetallurgie 9, 54, 1961; COD 1528331"}], "calculated": {"learned potentials": [{"method": "MACE-MPA-0 (a learned potential that was trained on PBE), at its own relaxed structure and not DFT's", "program": "UPET 0.3.1; MACE 0.3.16; ASE 3.30", "calculation": "a look by learned potentials", "values": {"volume": 15.77}, "minus_measured": {"volume": 0.01}, "vCPU_hours": 0.23, "longest_run": "The learned potentials MACE-MPA-0, PET-MAD, PET-OMat and PET-OMATPES, relaxation in each (16 atoms): 40 s on 4 vCPUs (AMD EPYC)", "time_is_shared_with": ["PET-MAD", "PET-OMATPES", "PET-OMat"]}, {"method": "PET-MAD (a learned potential that was trained on r²SCAN), at its own relaxed structure and not DFT's", "program": "UPET 0.3.1; MACE 0.3.16; ASE 3.30", "calculation": "a look by learned potentials", "values": {"volume": 15.75}, "minus_measured": {"volume": -0.01}, "vCPU_hours": 0.23, "longest_run": "The learned potentials MACE-MPA-0, PET-MAD, PET-OMat and PET-OMATPES, relaxation in each (16 atoms): 40 s on 4 vCPUs (AMD EPYC)", "time_is_shared_with": ["PET-OMATPES", "PET-OMat", "MACE-MPA-0"]}, {"method": "PET-OMat (a learned potential that was trained on PBE), at its own relaxed structure and not DFT's", "program": "UPET 0.3.1; MACE 0.3.16; ASE 3.30", "calculation": "a look by learned potentials", "values": {"volume": 16.03}, "minus_measured": {"volume": 0.27}, "vCPU_hours": 0.23, "longest_run": "The learned potentials MACE-MPA-0, PET-MAD, PET-OMat and PET-OMATPES, relaxation in each (16 atoms): 40 s on 4 vCPUs (AMD EPYC)", "time_is_shared_with": ["PET-MAD", "PET-OMATPES", "MACE-MPA-0"]}, {"method": "PET-OMATPES (a learned potential that was trained on r²SCAN), at its own relaxed structure and not DFT's", "program": "UPET 0.3.1; MACE 0.3.16; ASE 3.30", "calculation": "a look by learned potentials", "values": {"volume": 15.83}, "minus_measured": {"volume": 0.07}, "vCPU_hours": 0.23, "longest_run": "The learned potentials MACE-MPA-0, PET-MAD, PET-OMat and PET-OMATPES, relaxation in each (16 atoms): 40 s on 4 vCPUs (AMD EPYC)", "time_is_shared_with": ["PET-MAD", "PET-OMat", "MACE-MPA-0"]}], "the local density approximation": [{"method": "LDA", "program": "our DFT code", "values": {"volume": 15.31, "a": 6.464, "c": 11.725}, "minus_measured": {"volume": -0.45, "a": -0.053, "c": -0.148}, "volume_above_measured_percent": -2.8, "vCPU_hours": 0.17, "longest_run": "Our DFT code, LDA single point (16 atoms, 432 k-points): 23 s on 4 vCPUs (Intel Xeon)"}], "GGAs": [{"method": "AM05", "program": "VASP 6.6.1", "values": {"volume": 15.55, "a": 6.493, "c": 11.801}, "minus_measured": {"volume": -0.21, "a": -0.024, "c": -0.072}, "volume_above_measured_percent": -1.3}, {"method": "BLYP", "program": "our DFT code", "values": {"volume": 16.57, "a": 6.627, "c": 12.077}, "minus_measured": {"volume": 0.81, "a": 0.11, "c": 0.204}, "volume_above_measured_percent": 5.2, "vCPU_hours": 0.22, "longest_run": "Our DFT code, BLYP single point (16 atoms, 392 k-points): 35 s on 4 vCPUs (Intel Xeon)"}, {"method": "PBE", "program": "VASP 6.6.1", "values": {"volume": 16.02, "a": 6.555, "c": 11.933}, "minus_measured": {"volume": 0.26, "a": 0.038, "c": 0.06}, "volume_above_measured_percent": 1.7}, {"method": "PBE", "program": "our DFT code", "values": {"volume": 16.03, "a": 6.557, "c": 11.928}, "minus_measured": {"volume": 0.27, "a": 0.04, "c": 0.055}, "volume_above_measured_percent": 1.7, "vCPU_hours": 0.19, "longest_run": "Our DFT code, PBE single point (16 atoms, 432 k-points): 30 s on 4 vCPUs (Intel Xeon)"}, {"method": "PBEsol", "program": "our DFT code", "values": {"volume": 15.62, "a": 6.504, "c": 11.812}, "minus_measured": {"volume": -0.14, "a": -0.013, "c": -0.061}, "volume_above_measured_percent": -0.9, "vCPU_hours": 0.21, "longest_run": "Our DFT code, PBEsol single point (16 atoms, 432 k-points): 35 s on 4 vCPUs (Intel Xeon)"}, {"method": "PBEsol", "program": "VASP 6.6.1", "values": {"volume": 15.62, "a": 6.503, "c": 11.82}, "minus_measured": {"volume": -0.14, "a": -0.014, "c": -0.053}, "volume_above_measured_percent": -0.9}, {"method": "revPBE", "program": "our DFT code", "values": {"volume": 16.2, "a": 6.58, "c": 11.973}, "minus_measured": {"volume": 0.44, "a": 0.063, "c": 0.1}, "volume_above_measured_percent": 2.8, "vCPU_hours": 0.18, "longest_run": "Our DFT code, revPBE relaxation (16 atoms, 144 k-points, 6 steps): 29 s on 4 vCPUs (Intel Xeon)"}, {"method": "RPBE", "program": "our DFT code", "values": {"volume": 16.26, "a": 6.585, "c": 12}, "minus_measured": {"volume": 0.5, "a": 0.068, "c": 0.127}, "volume_above_measured_percent": 3.2, "vCPU_hours": 0.17, "longest_run": "Our DFT code, RPBE single point (16 atoms, 392 k-points): 31 s on 4 vCPUs (Intel Xeon)"}], "GGAs with dispersion forces": [{"method": "BEEF-vdW", "program": "VASP 6.6.1", "values": {"volume": 15.99, "a": 6.55, "c": 11.931}, "minus_measured": {"volume": 0.23, "a": 0.033, "c": 0.058}, "volume_above_measured_percent": 1.5}, {"method": "optB86b-vdW", "program": "VASP 6.6.1", "values": {"volume": 15.83, "a": 6.532, "c": 11.875}, "minus_measured": {"volume": 0.07, "a": 0.015, "c": 0.002}, "volume_above_measured_percent": 0.5}, {"method": "optB88-vdW", "program": "VASP 6.6.1", "values": {"volume": 16.03, "a": 6.558, "c": 11.927}, "minus_measured": {"volume": 0.27, "a": 0.041, "c": 0.054}, "volume_above_measured_percent": 1.7}, {"method": "PBE+D3", "program": "our DFT code", "values": {"volume": 15.57, "a": 6.496, "c": 11.807}, "minus_measured": {"volume": -0.19, "a": -0.021, "c": -0.066}, "volume_above_measured_percent": -1.2, "vCPU_hours": 0.18, "longest_run": "Our DFT code, PBE+D3 single point (16 atoms, 432 k-points): 30 s on 4 vCPUs (Intel Xeon)"}, {"method": "rev-vdW-DF2", "program": "VASP 6.6.1", "values": {"volume": 15.85, "a": 6.534, "c": 11.879}, "minus_measured": {"volume": 0.09, "a": 0.017, "c": 0.006}, "volume_above_measured_percent": 0.6}, {"method": "revPBE+D3", "program": "our DFT code", "values": {"volume": 15.36, "a": 6.467, "c": 11.749}, "minus_measured": {"volume": -0.4, "a": -0.05, "c": -0.124}, "volume_above_measured_percent": -2.6, "vCPU_hours": 0.21, "longest_run": "Our DFT code, revPBE+D3 single point (16 atoms, 432 k-points): 35 s on 4 vCPUs (Intel Xeon)"}, {"method": "rVV10", "program": "VASP 6.6.1", "values": {"volume": 16.22, "a": 6.579, "c": 11.99}, "minus_measured": {"volume": 0.46, "a": 0.062, "c": 0.117}, "volume_above_measured_percent": 2.9}, {"method": "vdW-DF-cx", "program": "VASP 6.6.1", "values": {"volume": 15.7, "a": 6.515, "c": 11.839}, "minus_measured": {"volume": -0.06, "a": -0.002, "c": -0.034}, "volume_above_measured_percent": -0.3}, {"method": "vdW-DF2", "program": "VASP 6.6.1", "values": {"volume": 16.78, "a": 6.653, "c": 12.132}, "minus_measured": {"volume": 1.02, "a": 0.136, "c": 0.259}, "volume_above_measured_percent": 6.5}, {"method": "vdW-DF3-opt2", "program": "VASP 6.6.1", "values": {"volume": 15.81, "a": 6.529, "c": 11.869}, "minus_measured": {"volume": 0.05, "a": 0.012, "c": -0.004}, "volume_above_measured_percent": 0.3}], "meta-GGAs": [{"method": "MS2", "program": "VASP 6.6.1", "values": {"volume": 15.58, "a": 6.493, "c": 11.822}, "minus_measured": {"volume": -0.18, "a": -0.024, "c": -0.051}, "volume_above_measured_percent": -1.1}, {"method": "OFR2", "program": "VASP 6.6.1", "values": {"volume": 15.62, "a": 6.505, "c": 11.814}, "minus_measured": {"volume": -0.14, "a": -0.012, "c": -0.059}, "volume_above_measured_percent": -0.8}, {"method": "revTPSS", "program": "VASP 6.6.1", "values": {"volume": 15.59, "a": 6.497, "c": 11.815}, "minus_measured": {"volume": -0.17, "a": -0.02, "c": -0.058}, "volume_above_measured_percent": -1.1}, {"method": "r²SCAN", "program": "our DFT code", "values": {"volume": 15.79, "a": 6.528, "c": 11.855}, "minus_measured": {"volume": 0.03, "a": 0.011, "c": -0.018}, "volume_above_measured_percent": 0.2, "vCPU_hours": 0.26, "longest_run": "Our DFT code, r²SCAN single point (16 atoms, 147 k-points, spin-polarised, light settings): 16 s on 4 vCPUs (AMD EPYC)"}, {"method": "r²SCAN", "program": "VASP 6.6.1", "values": {"volume": 15.77, "a": 6.523, "c": 11.856}, "minus_measured": {"volume": 0.01, "a": 0.006, "c": -0.017}, "volume_above_measured_percent": 0.1}, {"method": "r²SCAN", "program": "ABINIT 10.8.3", "values": {"volume": 15.8, "a": 6.528, "c": 11.864}, "minus_measured": {"volume": 0.04, "a": 0.011, "c": -0.009}, "volume_above_measured_percent": 0.3}, {"method": "r²SCAN+D3", "program": "our DFT code", "values": {"volume": 15.59, "a": 6.501, "c": 11.801}, "minus_measured": {"volume": -0.17, "a": -0.016, "c": -0.072}, "volume_above_measured_percent": -1.1, "vCPU_hours": 0.23, "longest_run": "Our DFT code, r²SCAN+D3 single point (16 atoms, 432 k-points): 25 s on 4 vCPUs (Intel Xeon)"}, {"method": "r²SCAN+D4", "program": "our DFT code", "values": {"volume": 15.71, "a": 6.518, "c": 11.835}, "minus_measured": {"volume": -0.05, "a": 0.001, "c": -0.038}, "volume_above_measured_percent": -0.3, "vCPU_hours": 0.22, "longest_run": "Our DFT code, r²SCAN+D4 single point (16 atoms, 36 k-points, spin-polarised): 18 s on 4 vCPUs (Intel Xeon)"}, {"method": "r²SCAN+rVV10", "program": "our DFT code", "values": {"volume": 15.69, "a": 6.515, "c": 11.828}, "minus_measured": {"volume": -0.07, "a": -0.002, "c": -0.045}, "volume_above_measured_percent": -0.4, "vCPU_hours": 0.23, "longest_run": "Our DFT code, r²SCAN+rVV10 single point (16 atoms, 36 k-points, spin-polarised): 18 s on 4 vCPUs (Intel Xeon)"}, {"method": "r²SCAN-L", "program": "VASP 6.6.1", "values": {"volume": 15.88, "a": 6.535, "c": 11.896}, "minus_measured": {"volume": 0.12, "a": 0.018, "c": 0.023}, "volume_above_measured_percent": 0.7}, {"method": "SCAN", "program": "VASP 6.6.1", "values": {"volume": 15.56, "a": 6.501, "c": 11.782}, "minus_measured": {"volume": -0.2, "a": -0.016, "c": -0.091}, "volume_above_measured_percent": -1.2}], "hybrid functionals": [{"method": "B3LYP", "program": "our DFT code", "values": {"volume": 16.19, "a": 6.57, "c": 12}, "minus_measured": {"volume": 0.43, "a": 0.053, "c": 0.127}, "volume_above_measured_percent": 2.7, "vCPU_hours": 4.2, "longest_run": "Our DFT code, B3LYP relaxation (16 atoms, 75 k-points, 7 steps): 5.5 min on 16 vCPUs (AMD EPYC)"}, {"method": "HSE06", "program": "our DFT code", "values": {"volume": 15.75, "a": 6.512, "c": 11.886}, "minus_measured": {"volume": -0.01, "a": -0.005, "c": 0.013}, "volume_above_measured_percent": 0.0, "vCPU_hours": 2.9, "longest_run": "Our DFT code, HSE06 single point (16 atoms, 75 k-points, spin-polarised): 3.1 min on 16 vCPUs (AMD EPYC)"}, {"method": "HSE06", "program": "VASP 6.6.1", "values": {"volume": 15.65, "a": 6.524, "c": 11.766}, "minus_measured": {"volume": -0.11, "a": 0.007, "c": -0.107}, "volume_above_measured_percent": -0.7}, {"method": "HSE06+D3", "program": "our DFT code", "values": {"volume": 15.15, "a": 6.43, "c": 11.727}, "minus_measured": {"volume": -0.61, "a": -0.087, "c": -0.146}, "volume_above_measured_percent": -3.9, "vCPU_hours": 2.7, "longest_run": "Our DFT code, HSE06+D3 relaxation (16 atoms, 75 k-points, 6 steps): 4.1 min on 16 vCPUs (AMD EPYC)"}, {"method": "HSEsol", "program": "our DFT code", "values": {"volume": 15.49, "a": 6.477, "c": 11.815}, "minus_measured": {"volume": -0.27, "a": -0.04, "c": -0.058}, "volume_above_measured_percent": -1.7, "vCPU_hours": 3.3, "longest_run": "Our DFT code, HSEsol single point (16 atoms, 75 k-points, spin-polarised): 4.2 min on 16 vCPUs (Intel Xeon)"}, {"method": "PBE0", "program": "our DFT code", "values": {"volume": 15.74, "a": 6.51, "c": 11.887}, "minus_measured": {"volume": -0.02, "a": -0.007, "c": 0.014}, "volume_above_measured_percent": -0.1, "vCPU_hours": 3.1, "longest_run": "Our DFT code, PBE0 relaxation (16 atoms, 75 k-points, 4 steps): 3.5 min on 16 vCPUs (AMD EPYC)"}, {"method": "r²SCAN0", "program": "our DFT code", "values": {"volume": 15.62, "a": 6.496, "c": 11.842}, "minus_measured": {"volume": -0.14, "a": -0.021, "c": -0.031}, "volume_above_measured_percent": -0.9, "vCPU_hours": 5.0, "longest_run": "Our DFT code, r²SCAN0 relaxation (16 atoms, 75 k-points, 6 steps): 9.1 min on 16 vCPUs (Intel Xeon)"}, {"method": "r²SCANh", "program": "our DFT code", "values": {"volume": 15.72, "a": 6.51, "c": 11.868}, "minus_measured": {"volume": -0.04, "a": -0.007, "c": -0.005}, "volume_above_measured_percent": -0.3, "vCPU_hours": 3.4, "longest_run": "Our DFT code, r²SCANh relaxation (16 atoms, 75 k-points, 6 steps): 5.2 min on 16 vCPUs (Intel Xeon)"}]}, "without_a_value": [{"methods": ["LAK in VASP"], "why": "It gave no result. The electrons did not reach self-consistency."}]}